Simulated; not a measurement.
{"formula": "CeRu2Si2", "space_group": "I4/mmm", "property": "cell", "units": {"volume": "Å³ per atom", "a": "Å", "c": "Å"}, "notes": ["The measured volume is a single paper's, mostly at room temperature, and other papers' can differ from it by 1 or 2%.", "A calculated cell leaves out zero-point and thermal expansion, unless its method names them.", "The starting structure is a measured one from the Crystallography Open Database, with 5 atoms in the primitive cell.", "Each ground state has the lowest of a few collinear magnetic orders, which needn't be the real crystal's.", "A method without structure_from relaxed the crystal itself. Its time sums all of its runs on this crystal, with any search of magnetic orders. A method with structure_from starts from that ground state, whose runs its time leaves out, and so does one with relaxed_again_from, which then relaxes the crystal by its own method. Runs on elements and free atoms, which many crystals share, are mostly left out too. Machines differ, so like runs' times can differ severalfold. K-points are counted before symmetry."], "measured": [{"quantity": "volume", "value": 17.15, "conditions": "at an unlisted temperature", "source": "Lejay et al., Journal of Crystal Growth 130, 238, 1993; COD 1527725"}, {"quantity": "a", "value": 4.185, "conditions": "at an unlisted temperature", "source": "Lejay et al., Journal of Crystal Growth 130, 238, 1993; COD 1527725"}, {"quantity": "c", "value": 9.794, "conditions": "at an unlisted temperature", "source": "Lejay et al., Journal of Crystal Growth 130, 238, 1993; COD 1527725"}], "calculated": {"the local density approximation": [{"method": "LDA", "program": "our DFT code", "values": {"volume": 16.26, "a": 4.129, "c": 9.533}, "minus_measured": {"volume": -0.89, "a": -0.056, "c": -0.261}, "volume_above_measured_percent": -5.2, "magnetic_order": "none", "vCPU_hours": 0.29, "longest_run": "Our DFT code, LDA single point (10 atoms, 216 k-points, spin-polarised, light settings): 48 s on 4 vCPUs (Intel Xeon)"}], "GGAs": [{"method": "AM05", "program": "VASP 6.6.1", "values": {"volume": 16.5, "a": 4.148, "c": 9.588}, "minus_measured": {"volume": -0.65, "a": -0.037, "c": -0.206}, "volume_above_measured_percent": -3.8, "magnetic_order": "none"}, {"method": "BLYP", "program": "our DFT code", "values": {"volume": 18.17, "a": 4.275, "c": 9.942}, "minus_measured": {"volume": 1.02, "a": 0.09, "c": 0.148}, "volume_above_measured_percent": 5.9, "magnetic_order": "ferromagnetic, undecided", "vCPU_hours": 0.41, "longest_run": "Our DFT code, BLYP single point (20 atoms, 98 k-points, spin-polarised, light settings): 78 s on 4 vCPUs (AMD EPYC)"}, {"method": "PBE", "program": "our DFT code", "values": {"volume": 17.11, "a": 4.198, "c": 9.708}, "minus_measured": {"volume": -0.04, "a": 0.013, "c": -0.086}, "volume_above_measured_percent": -0.3, "magnetic_order": "antiferromagnetic, undecided", "vCPU_hours": 2.4, "longest_run": "Our DFT code, PBE single point (5 atoms, 1,125 k-points, spin-polarised): 64 s on 16 vCPUs (AMD EPYC)"}, {"method": "PBEsol", "program": "our DFT code", "values": {"volume": 16.56, "a": 4.154, "c": 9.599}, "minus_measured": {"volume": -0.59, "a": -0.031, "c": -0.195}, "volume_above_measured_percent": -3.4, "magnetic_order": "antiferromagnetic, undecided", "vCPU_hours": 1.1, "longest_run": "Our DFT code, PBEsol single point (10 atoms, 576 k-points, spin-polarised): 43 s on 4 vCPUs (AMD EPYC)"}, {"method": "revPBE", "program": "our DFT code", "values": {"volume": 17.33, "a": 4.215, "c": 9.756}, "minus_measured": {"volume": 0.18, "a": 0.03, "c": -0.038}, "volume_above_measured_percent": 1.0, "magnetic_order": "antiferromagnetic, undecided", "vCPU_hours": 2.1, "longest_run": "Our DFT code, revPBE single point (10 atoms, 576 k-points, spin-polarised): 64 s on 16 vCPUs (Intel Xeon)"}, {"method": "RPBE", "program": "our DFT code", "values": {"volume": 17.42, "a": 4.221, "c": 9.774}, "minus_measured": {"volume": 0.27, "a": 0.036, "c": -0.02}, "volume_above_measured_percent": 1.5, "magnetic_order": "antiferromagnetic, undecided", "vCPU_hours": 0.59, "longest_run": "Our DFT code, RPBE single point (10 atoms, 576 k-points, spin-polarised): 53 s on 4 vCPUs (AMD EPYC)"}, {"method": "PBEsol, at 300 K with vibrations, on the crystal relaxed again in that", "program": "Our DFT code; the learned potential PET-OMat", "relaxed_again_from": "r²SCAN", "calculation": "quasi-harmonic phonons", "notes": ["Learned potentials only chose its wavevectors and screened its stability."], "values": {"volume": 16.69}, "details": {"volume": "and 16.56 without them"}, "minus_measured": {"volume": -0.46}, "vCPU_hours": 0.83, "longest_run": "Our DFT code, PBEsol single point (5 atoms, 1,152 k-points, spin-polarised): 48 s on 4 vCPUs (AMD EPYC)"}], "GGAs with dispersion forces": [{"method": "PBE+D3", "program": "our DFT code", "values": {"volume": 16.56, "a": 4.158, "c": 9.576}, "minus_measured": {"volume": -0.59, "a": -0.027, "c": -0.218}, "volume_above_measured_percent": -3.5, "magnetic_order": "antiferromagnetic, undecided", "vCPU_hours": 1.8, "longest_run": "Our DFT code, PBE+D3 single point (10 atoms, 576 k-points, spin-polarised): 92 s on 4 vCPUs (AMD EPYC)"}, {"method": "revPBE+D3", "program": "our DFT code", "values": {"volume": 16.3, "a": 4.14, "c": 9.513}, "minus_measured": {"volume": -0.85, "a": -0.045, "c": -0.281}, "volume_above_measured_percent": -4.9, "magnetic_order": "antiferromagnetic, undecided", "vCPU_hours": 1.4, "longest_run": "Our DFT code, revPBE+D3 single point (10 atoms, 576 k-points, spin-polarised): 1.8 min on 4 vCPUs (AMD EPYC)"}, {"method": "vdW-DF-cx", "program": "VASP 6.6.1", "values": {"volume": 16.69, "a": 4.169, "c": 9.605}, "minus_measured": {"volume": -0.46, "a": -0.016, "c": -0.189}, "volume_above_measured_percent": -2.7, "magnetic_order": "none"}, {"method": "vdW-DF2", "program": "VASP 6.6.1", "values": {"volume": 18.63, "a": 4.317, "c": 9.995}, "minus_measured": {"volume": 1.48, "a": 0.132, "c": 0.201}, "volume_above_measured_percent": 8.6, "magnetic_order": "ferromagnetic"}], "meta-GGAs": [{"method": "MS2", "program": "VASP 6.6.1", "notes": ["In our tests on magnetic metals, MS2's runs in VASP on one structure settled in states up to 0.17 eV per atom apart."], "values": {"volume": 16.77, "a": 4.174, "c": 9.627}, "minus_measured": {"volume": -0.38, "a": -0.011, "c": -0.167}, "volume_above_measured_percent": -2.2, "magnetic_order": "ferromagnetic, undecided"}, {"method": "OFR2", "program": "VASP 6.6.1", "values": {"volume": 16.73, "a": 4.172, "c": 9.613}, "minus_measured": {"volume": -0.42, "a": -0.013, "c": -0.181}, "volume_above_measured_percent": -2.5, "magnetic_order": "none"}, {"method": "revTPSS", "program": "VASP 6.6.1", "values": {"volume": 16.62, "a": 4.16, "c": 9.605}, "minus_measured": {"volume": -0.53, "a": -0.025, "c": -0.189}, "volume_above_measured_percent": -3.1, "magnetic_order": "antiferromagnetic, undecided"}, {"method": "r²SCAN", "program": "our DFT code", "values": {"volume": 17.15, "a": 4.201, "c": 9.72}, "minus_measured": {"volume": 0.0, "a": 0.016, "c": -0.074}, "volume_above_measured_percent": 0.0, "magnetic_order": "ferromagnetic", "vCPU_hours": 3.8, "longest_run": "Our DFT code, r²SCAN single point (20 atoms, 432 k-points, spin-polarised): 8.6 min on 16 vCPUs (AMD EPYC)"}, {"method": "r²SCAN", "program": "VASP 6.6.1", "values": {"volume": 17.16, "a": 4.202, "c": 9.716}, "minus_measured": {"volume": 0.01, "a": 0.017, "c": -0.078}, "volume_above_measured_percent": 0.0, "magnetic_order": "ferromagnetic"}, {"method": "r²SCAN+D3", "program": "our DFT code", "values": {"volume": 16.87, "a": 4.183, "c": 9.642}, "minus_measured": {"volume": -0.28, "a": -0.002, "c": -0.152}, "volume_above_measured_percent": -1.6, "magnetic_order": "ferromagnetic", "vCPU_hours": 5.0, "longest_run": "Our DFT code, r²SCAN+D3 single point (20 atoms, 432 k-points, spin-polarised): 7.5 min on 16 vCPUs (AMD EPYC)"}, {"method": "r²SCAN+D4", "program": "our DFT code", "values": {"volume": 16.99, "a": 4.19, "c": 9.675}, "minus_measured": {"volume": -0.16, "a": 0.005, "c": -0.119}, "volume_above_measured_percent": -1.0, "magnetic_order": "ferromagnetic", "vCPU_hours": 7.5, "longest_run": "Our DFT code, r²SCAN+D4 single point (20 atoms, 288 k-points, spin-polarised): 8.9 min on 32 vCPUs (AMD EPYC)"}, {"method": "r²SCAN+rVV10", "program": "our DFT code", "values": {"volume": 16.98, "a": 4.189, "c": 9.672}, "minus_measured": {"volume": -0.17, "a": 0.004, "c": -0.122}, "volume_above_measured_percent": -1.0, "magnetic_order": "ferromagnetic", "vCPU_hours": 2.9, "longest_run": "Our DFT code, r²SCAN+rVV10 single point (20 atoms, 144 k-points, spin-polarised, light settings): 3.2 min on 16 vCPUs (AMD EPYC)"}, {"method": "SCAN", "program": "VASP 6.6.1", "values": {"volume": 16.83, "a": 4.18, "c": 9.63}, "minus_measured": {"volume": -0.32, "a": -0.005, "c": -0.164}, "volume_above_measured_percent": -1.9, "magnetic_order": "ferromagnetic"}], "hybrid functionals": [{"method": "B3LYP", "program": "our DFT code", "values": {"volume": 18.15, "a": 4.261, "c": 9.997}, "minus_measured": {"volume": 1.0, "a": 0.076, "c": 0.203}, "volume_above_measured_percent": 5.8, "magnetic_order": "ferromagnetic, undecided", "vCPU_hours": 22, "longest_run": "Our DFT code, B3LYP relaxation (10 atoms, 108 k-points, spin-polarised, 6 steps): 27 min on 16 vCPUs (AMD EPYC)"}, {"method": "HSE06", "program": "our DFT code", "values": {"volume": 17.3, "a": 4.204, "c": 9.792}, "minus_measured": {"volume": 0.15, "a": 0.019, "c": -0.002}, "volume_above_measured_percent": 0.9, "magnetic_order": "antiferromagnetic, undecided", "vCPU_hours": 16, "longest_run": "Our DFT code, HSE06 relaxation (10 atoms, 108 k-points, spin-polarised, 6 steps): 23 min on 16 vCPUs (AMD EPYC)"}, {"method": "HSE06+D3", "program": "our DFT code", "values": {"volume": 16.48, "a": 4.155, "c": 9.546}, "minus_measured": {"volume": -0.67, "a": -0.03, "c": -0.248}, "volume_above_measured_percent": -3.9, "magnetic_order": "antiferromagnetic, undecided", "vCPU_hours": 13, "longest_run": "Our DFT code, HSE06+D3 relaxation (10 atoms, 108 k-points, spin-polarised, 6 steps): 16 min on 16 vCPUs (AMD EPYC)"}, {"method": "HSEsol", "program": "our DFT code", "values": {"volume": 16.91, "a": 4.177, "c": 9.695}, "minus_measured": {"volume": -0.24, "a": -0.008, "c": -0.099}, "volume_above_measured_percent": -1.4, "magnetic_order": "antiferromagnetic, undecided", "vCPU_hours": 16, "longest_run": "Our DFT code, HSEsol relaxation (10 atoms, 108 k-points, spin-polarised, 5 steps): 21 min on 16 vCPUs (AMD EPYC)"}, {"method": "PBE0", "program": "our DFT code", "values": {"volume": 17.33, "a": 4.208, "c": 9.789}, "minus_measured": {"volume": 0.18, "a": 0.023, "c": -0.005}, "volume_above_measured_percent": 1.0, "magnetic_order": "antiferromagnetic, undecided", "vCPU_hours": 28, "longest_run": "Our DFT code, PBE0 relaxation (10 atoms, 108 k-points, spin-polarised, 6 steps): 53 min on 16 vCPUs (AMD EPYC)"}, {"method": "r²SCAN0", "program": "our DFT code", "values": {"volume": 17.34, "a": 4.204, "c": 9.814}, "minus_measured": {"volume": 0.19, "a": 0.019, "c": 0.02}, "volume_above_measured_percent": 1.1, "magnetic_order": "antiferromagnetic", "vCPU_hours": 23, "longest_run": "Our DFT code, r²SCAN0 relaxation (10 atoms, 108 k-points, spin-polarised, 5 steps): 24 min on 16 vCPUs (AMD EPYC)"}, {"method": "r²SCANh", "program": "our DFT code", "values": {"volume": 17.35, "a": 4.204, "c": 9.815}, "minus_measured": {"volume": 0.2, "a": 0.019, "c": 0.021}, "volume_above_measured_percent": 1.2, "magnetic_order": "antiferromagnetic, undecided", "vCPU_hours": 13, "longest_run": "Our DFT code, r²SCANh relaxation (10 atoms, 108 k-points, spin-polarised, 7 steps): 22 min on 16 vCPUs (AMD EPYC)"}]}, "without_a_value": [{"methods": ["optB86b-vdW in VASP", "vdW-DF3-opt2 in VASP", "LAK in VASP"], "why": "It gave no result. The electrons settled in another state when the bands were calculated."}, {"methods": ["AFQMC on the volume, on r²SCAN in our DFT code"], "why": "Our set-up doesn't run it: As it's set up here, AFQMC walks closed shells at one k-point, so it takes only an insulator without moments, and this crystal isn't one."}]}